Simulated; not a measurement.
{"formula": "MnF2", "space_group": "P4_2/mnm", "property": "formation and cohesive energy", "units": {"formation energy": "eV per atom", "cohesive energy": "eV per atom"}, "notes": ["A measured enthalpy of formation is usually for about 298 K, and from the elements in their standard states. It includes zero-point motion and the heat that the compound and its elements take up from 0 K, which a calculated formation energy leaves out.", "The measured volume is a single paper's, mostly at room temperature, and other papers' can differ from it by 1 or 2%.", "The starting structure is a measured one from the Crystallography Open Database, with 6 atoms in the primitive cell.", "The ground states with a U are in r²SCAN+U (U = 1.7 eV on Mn) and PBE+U (U = 3.9 eV on Mn).", "Each ground state has the lowest of a few collinear magnetic orders, which needn't be the real crystal's.", "A method without structure_from relaxed the crystal itself. Its time sums all of its runs on this crystal, with any search of magnetic orders. A method with structure_from starts from that ground state, whose runs its time leaves out, and so does one with relaxed_again_from, which then relaxes the crystal by its own method. Runs on elements and free atoms, which many crystals share, are mostly left out too. Machines differ, so like runs' times can differ severalfold. K-points are counted before symmetry."], "measured": [{"quantity": "enthalpy of formation", "value": -2.954, "conditions": "at 298 K, from the emf of galvanic cells, taken here to be of the form with space group P4_2/mnm", "source": "Jacob and Hajra, Bulletin of Materials Science, 1987"}, {"quantity": "cohesive energy", "value": 4.48, "conditions": "as an enthalpy, which we made from the first enthalpy of formation above and the elements' measured enthalpies of atomisation at 298 K", "source": "for the elements, McBride et al., NASA Glenn Coefficients for Calculating Thermodynamic Properties of Individual Species, 2002; Cox et al., CODATA Key Values for Thermodynamics, 1989", "remark": "Vibrations, and the free atoms' spin–orbit coupling, usually put such a value below the cohesive energy that is calculated without them, most of all with light or with heavy elements."}], "calculated": {"learned potentials": [{"method": "PET-OMATPES (a learned potential that was trained on r²SCAN), at its own relaxed structure and not DFT's", "program": "UPET 0.3.1; MACE 0.3.16; ASE 3.30", "values": {"formation energy": -2.939}, "minus_measured": {"formation energy": 0.015}, "vCPU_hours": 0.29, "longest_run": "The learned potentials MACE-MPA-0, PET-MAD, PET-OMat and PET-OMATPES, relaxation in each (23 atoms): 44 s on 4 vCPUs (Intel Xeon)"}], "the local density approximation": [{"method": "LDA", "program": "our DFT code", "notes": ["Its PAW files were made for PBE, and in tests two programs' LDA formation energies typically differed by 0.01 eV per atom, and by 0.02 in oxides."], "values": {"formation energy": -2.247}, "minus_measured": {"formation energy": 0.707}, "volume_above_measured_percent": -7.1, "magnetic_order": "antiferromagnetic", "vCPU_hours": 0.24, "longest_run": "Our DFT code, LDA single point (24 atoms, 36 k-points, spin-polarised, light settings): 28 s on 4 vCPUs (Intel Xeon)"}], "GGAs": [{"method": "BLYP", "program": "our DFT code", "values": {"formation energy": -2.504}, "minus_measured": {"formation energy": 0.45}, "volume_above_measured_percent": 5.2, "magnetic_order": "antiferromagnetic", "vCPU_hours": 0.15, "longest_run": "Our DFT code, BLYP relaxation (6 atoms, 175 k-points, spin-polarised, 6 steps): 21 s on 4 vCPUs (Intel Xeon)"}, {"method": "PBE", "program": "VASP 6.6.1", "values": {"formation energy": -2.334}, "minus_measured": {"formation energy": 0.62}, "volume_above_measured_percent": 3.2, "magnetic_order": "antiferromagnetic"}, {"method": "PBE", "program": "our DFT code", "values": {"formation energy": -2.332}, "minus_measured": {"formation energy": 0.622}, "volume_above_measured_percent": 2.9, "magnetic_order": "antiferromagnetic", "vCPU_hours": 0.32, "longest_run": "Our DFT code, PBE relaxation (6 atoms, 175 k-points, spin-polarised, 6 steps): 47 s on 4 vCPUs (Intel Xeon)"}, {"method": "PBEsol", "program": "our DFT code", "values": {"formation energy": -2.218}, "minus_measured": {"formation energy": 0.736}, "volume_above_measured_percent": -2.0, "magnetic_order": "antiferromagnetic", "vCPU_hours": 0.17, "longest_run": "Our DFT code, PBEsol single point (12 atoms, 80 k-points, spin-polarised, light settings): 18 s on 4 vCPUs (Intel Xeon)"}, {"method": "PBEsol", "program": "VASP 6.6.1", "values": {"formation energy": -2.219}, "minus_measured": {"formation energy": 0.735}, "volume_above_measured_percent": -1.8, "magnetic_order": "antiferromagnetic"}, {"method": "revPBE", "program": "our DFT code", "values": {"formation energy": -2.314}, "minus_measured": {"formation energy": 0.64}, "volume_above_measured_percent": 6.9, "magnetic_order": "antiferromagnetic", "vCPU_hours": 0.23, "longest_run": "Our DFT code, revPBE relaxation (6 atoms, 432 k-points, spin-polarised, 6 steps): 73 s on 4 vCPUs (Intel Xeon)"}, {"method": "RPBE", "program": "our DFT code", "values": {"formation energy": -2.355}, "minus_measured": {"formation energy": 0.599}, "volume_above_measured_percent": 8.2, "magnetic_order": "antiferromagnetic", "vCPU_hours": 0.19, "longest_run": "Our DFT code, RPBE relaxation (6 atoms, 432 k-points, spin-polarised, 6 steps): 60 s on 4 vCPUs (Intel Xeon)"}], "GGAs with dispersion forces": [{"method": "BEEF-vdW", "program": "VASP 6.6.1", "values": {"formation energy": -2.627}, "minus_measured": {"formation energy": 0.327}, "volume_above_measured_percent": 6.2, "magnetic_order": "antiferromagnetic"}, {"method": "optB86b-vdW", "program": "VASP 6.6.1", "values": {"formation energy": -2.437}, "minus_measured": {"formation energy": 0.517}, "volume_above_measured_percent": 0.1, "magnetic_order": "antiferromagnetic"}, {"method": "optB88-vdW", "program": "VASP 6.6.1", "values": {"formation energy": -2.529}, "minus_measured": {"formation energy": 0.425}, "volume_above_measured_percent": 0.6, "magnetic_order": "antiferromagnetic"}, {"method": "PBE+D3", "program": "our DFT code", "caution": "Some of these results are doubtful; see the notes after them.", "values": {"formation energy": -2.373}, "minus_measured": {"formation energy": 0.581}, "volume_above_measured_percent": 0.7, "magnetic_order": "antiferromagnetic", "vCPU_hours": 0.44, "longest_run": "Our DFT code, PBE+D3 relaxation (6 atoms, 175 k-points, spin-polarised, 6 steps): 48 s on 4 vCPUs (Intel Xeon)", "notes_on_the_results": {"notes": ["D3's coefficients change steeply with this crystal's size, which may have given it a false cell, energy, modulus or magnetic order."]}}, {"method": "rev-vdW-DF2", "program": "VASP 6.6.1", "values": {"formation energy": -2.418}, "minus_measured": {"formation energy": 0.536}, "volume_above_measured_percent": 0.4, "magnetic_order": "antiferromagnetic"}, {"method": "revPBE+D3", "program": "our DFT code", "caution": "Some of these results are doubtful; see the notes after them.", "values": {"formation energy": -2.369}, "minus_measured": {"formation energy": 0.585}, "volume_above_measured_percent": 2.3, "magnetic_order": "antiferromagnetic", "vCPU_hours": 0.14, "longest_run": "Our DFT code, revPBE+D3 single point with band energies (6 atoms, 448 k-points, bands at 127 k-points, spin-polarised): 18 s on 4 vCPUs (Intel Xeon)", "notes_on_the_results": {"notes": ["D3's coefficients change steeply with this crystal's size, which may have given it a false cell, energy, modulus or magnetic order."]}}, {"method": "rVV10", "program": "VASP 6.6.1", "values": {"formation energy": -2.438}, "minus_measured": {"formation energy": 0.516}, "volume_above_measured_percent": 1.4, "magnetic_order": "antiferromagnetic"}, {"method": "vdW-DF-cx", "program": "VASP 6.6.1", "values": {"formation energy": -2.356}, "minus_measured": {"formation energy": 0.598}, "volume_above_measured_percent": 0.0, "magnetic_order": "antiferromagnetic", "notes_on_the_results": {"notes": ["Its formation energy is from antiferromagnetic fcc Mn (space group Fm-3m, not its usual form) and F₂ molecules."]}}, {"method": "vdW-DF2", "program": "VASP 6.6.1", "values": {"formation energy": -2.691}, "minus_measured": {"formation energy": 0.263}, "volume_above_measured_percent": 5.8, "magnetic_order": "antiferromagnetic"}, {"method": "vdW-DF3-opt2", "program": "VASP 6.6.1", "values": {"formation energy": -2.429}, "minus_measured": {"formation energy": 0.525}, "volume_above_measured_percent": -0.3, "magnetic_order": "antiferromagnetic", "notes_on_the_results": {"notes": ["Its formation energy is from antiferromagnetic fcc Mn (space group Fm-3m, not its usual form) and F₂ molecules."]}}, {"method": "BEEF-vdW, with its ensemble's spread", "program": "VASP 6.6.1", "relaxed_again_from": "r²SCAN+U", "magnetic_order_of_its_ground_state": "antiferromagnetic", "uncertainty_of_the_calculation": {"formation energy": 0.33}, "values": {"formation energy": -2.627}, "minus_measured": {"formation energy": 0.327}}], "meta-GGAs": [{"method": "LAK", "program": "VASP 6.6.1", "values": {"formation energy": -3.116}, "minus_measured": {"formation energy": -0.162}, "volume_above_measured_percent": 0.3, "magnetic_order": "antiferromagnetic"}, {"method": "MS2", "program": "VASP 6.6.1", "values": {"formation energy": -2.446}, "minus_measured": {"formation energy": 0.508}, "volume_above_measured_percent": 0.3, "magnetic_order": "antiferromagnetic", "notes_on_the_results": {"notes": ["Its formation energy is from antiferromagnetic distorted δ-Mn (space group I4/mmm, not its usual form) and F₂ molecules."]}}, {"method": "OFR2", "program": "VASP 6.6.1", "notes": ["In our tests this functional took one or more elements, which it isn't run on, to energies that seem too low by over 0.1 eV per atom. A compound could do the same."], "values": {"formation energy": -2.372}, "minus_measured": {"formation energy": 0.582}, "volume_above_measured_percent": -2.4, "magnetic_order": "antiferromagnetic"}, {"method": "revTPSS", "program": "VASP 6.6.1", "notes": ["In our tests this functional took one or more elements, which it isn't run on, to energies that seem too low by over 0.1 eV per atom. A compound could do the same."], "values": {"formation energy": -2.303}, "minus_measured": {"formation energy": 0.651}, "volume_above_measured_percent": 0.9, "magnetic_order": "antiferromagnetic"}, {"method": "r²SCAN", "program": "our DFT code", "notes": ["Its formation energy is from antiferromagnetic δ-Mn (space group Im-3m, lower in r²SCAN than its usual form) and F₂ molecules."], "values": {"formation energy": -2.892, "cohesive energy": 4.55}, "minus_measured": {"formation energy": 0.062, "cohesive energy": 0.07}, "volume_above_measured_percent": -0.8, "magnetic_order": "antiferromagnetic", "vCPU_hours": 0.34, "longest_run": "Our DFT code, r²SCAN single point (6 atoms, 448 k-points, spin-polarised): 36 s on 4 vCPUs (Intel Xeon)"}, {"method": "r²SCAN", "program": "VASP 6.6.1", "notes": ["Its formation energy is from antiferromagnetic δ-Mn (space group Im-3m, lower in r²SCAN than its usual form) and F₂ molecules."], "values": {"formation energy": -2.908, "cohesive energy": 4.54}, "minus_measured": {"formation energy": 0.046, "cohesive energy": 0.06}, "volume_above_measured_percent": -0.7, "magnetic_order": "antiferromagnetic"}, {"method": "r²SCAN", "program": "ABINIT 10.8.3", "notes": ["Its formation energy is from antiferromagnetic δ-Mn (space group Im-3m, lower in r²SCAN than its usual form) and F₂ molecules.", "With this program's PAW files, the formation energies of some oxides, nitrides and fluorides lay 0.04 to 0.07 eV per atom from another program's in tests."], "values": {"formation energy": -2.888}, "minus_measured": {"formation energy": 0.066}, "volume_above_measured_percent": -0.4, "magnetic_order": "antiferromagnetic"}, {"method": "r²SCAN+D3", "program": "our DFT code", "caution": "Some of these results are doubtful; see the notes after them.", "values": {"formation energy": -2.92}, "minus_measured": {"formation energy": 0.034}, "volume_above_measured_percent": -1.7, "magnetic_order": "antiferromagnetic", "vCPU_hours": 0.34, "longest_run": "Our DFT code, r²SCAN+D3 single point with band energies (6 atoms, 504 k-points, bands at 37 k-points, spin-polarised): 33 s on 4 vCPUs (Intel Xeon)", "notes_on_the_results": {"notes": ["D3's coefficients change steeply with this crystal's size, which may have given it a false cell, energy, modulus or magnetic order."]}}, {"method": "r²SCAN+D4", "program": "our DFT code", "values": {"formation energy": -2.92}, "minus_measured": {"formation energy": 0.034}, "volume_above_measured_percent": -1.4, "magnetic_order": "antiferromagnetic", "vCPU_hours": 0.3, "longest_run": "Our DFT code, r²SCAN+D4 single point (6 atoms, 504 k-points, spin-polarised): 22 s on 4 vCPUs (Intel Xeon)"}, {"method": "r²SCAN+rVV10", "program": "our DFT code", "values": {"formation energy": -2.907, "cohesive energy": 4.65}, "minus_measured": {"formation energy": 0.047, "cohesive energy": 0.17}, "volume_above_measured_percent": -1.9, "magnetic_order": "antiferromagnetic", "vCPU_hours": 0.38, "longest_run": "Our DFT code, r²SCAN+rVV10 relaxation (6 atoms, 175 k-points, spin-polarised, 8 steps): 36 s on 4 vCPUs (Intel Xeon)", "notes_on_the_results": {"notes": ["Its formation energy is from antiferromagnetic δ-Mn (space group Im-3m, lower in r²SCAN+rVV10 than its usual form) and F₂ molecules."]}}, {"method": "SCAN", "program": "VASP 6.6.1", "values": {"formation energy": -2.85}, "minus_measured": {"formation energy": 0.104}, "volume_above_measured_percent": -1.7, "magnetic_order": "antiferromagnetic"}], "functionals with a Hubbard U": [{"method": "PBE+U", "program": "our DFT code", "is_fitted_to_such_measurements": true, "notes": ["The reference energies of O₂, F₂, Cl₂ and each metal with a U, and most values of U, were fitted to measured formation enthalpies, which may have included this crystal's."], "values": {"formation energy": -3.028}, "minus_measured": {"formation energy": -0.074}, "volume_above_measured_percent": 6.3, "magnetic_order": "antiferromagnetic", "vCPU_hours": 0.32, "longest_run": "Our DFT code, PBE+U relaxation (6 atoms, 175 k-points, spin-polarised, 5 steps): 46 s on 4 vCPUs (Intel Xeon)"}, {"method": "r²SCAN+U", "program": "our DFT code", "is_fitted_to_such_measurements": true, "notes": ["The reference energies of O₂, F₂, Cl₂ and each metal with a U, and most values of U, were fitted to measured formation enthalpies, which may have included this crystal's."], "values": {"formation energy": -2.953}, "minus_measured": {"formation energy": 0.001}, "volume_above_measured_percent": 0.8, "magnetic_order": "antiferromagnetic", "vCPU_hours": 0.51, "longest_run": "Our DFT code, r²SCAN+U relaxation (6 atoms, 175 k-points, spin-polarised, 6 steps): 79 s on 4 vCPUs (Intel Xeon)"}], "hybrid functionals": [{"method": "B3LYP", "program": "our DFT code", "values": {"formation energy": -3.046}, "minus_measured": {"formation energy": -0.092}, "volume_above_measured_percent": 2.8, "magnetic_order": "antiferromagnetic", "vCPU_hours": 2.9, "longest_run": "Our DFT code, B3LYP relaxation (6 atoms, 64 k-points, spin-polarised, 5 steps): 4.6 min on 16 vCPUs (Intel Xeon)"}, {"method": "HSE06", "program": "our DFT code", "values": {"formation energy": -2.92}, "minus_measured": {"formation energy": 0.034}, "volume_above_measured_percent": 1.1, "magnetic_order": "antiferromagnetic", "vCPU_hours": 2.6, "longest_run": "Our DFT code, HSE06 relaxation (6 atoms, 64 k-points, spin-polarised, 5 steps): 3.5 min on 16 vCPUs (Intel Xeon)"}, {"method": "HSEsol", "program": "our DFT code", "values": {"formation energy": -2.921}, "minus_measured": {"formation energy": 0.033}, "volume_above_measured_percent": -2.4, "magnetic_order": "antiferromagnetic", "vCPU_hours": 1.6, "longest_run": "Our DFT code, r²SCAN single point with band energies (6 atoms, 504 k-points, bands at 141 k-points, spin-polarised): 70 s on 4 vCPUs (Intel Xeon)"}, {"method": "PBE0", "program": "our DFT code", "values": {"formation energy": -2.933}, "minus_measured": {"formation energy": 0.021}, "volume_above_measured_percent": 1.0, "magnetic_order": "antiferromagnetic", "vCPU_hours": 2.8, "longest_run": "Our DFT code, PBE0 relaxation (6 atoms, 64 k-points, spin-polarised, 5 steps): 5.2 min on 16 vCPUs (Intel Xeon)"}, {"method": "r²SCAN0", "program": "our DFT code", "values": {"formation energy": -3.185}, "minus_measured": {"formation energy": -0.231}, "volume_above_measured_percent": -1.4, "magnetic_order": "antiferromagnetic", "vCPU_hours": 2.5, "longest_run": "Our DFT code, r²SCAN0 relaxation (6 atoms, 64 k-points, spin-polarised, 4 steps): 5.0 min on 16 vCPUs (Intel Xeon)"}, {"method": "r²SCANh", "program": "our DFT code", "values": {"formation energy": -3.034}, "minus_measured": {"formation energy": -0.08}, "volume_above_measured_percent": -1.0, "magnetic_order": "antiferromagnetic", "vCPU_hours": 1.2, "longest_run": "Our DFT code, r²SCANh relaxation (6 atoms, 64 k-points, spin-polarised, 4 steps): 51 s on 16 vCPUs (Intel Xeon)"}], "the RPA": [{"method": "RPA", "program": "VASP 6.6.1", "structure_from": "r²SCAN+U", "magnetic_order_of_its_ground_state": "antiferromagnetic", "qualified_as": {"formation energy": "from α-Mn and F₂ molecules"}, "uncertainty_of_the_calculation": {"formation energy": 0.06, "cohesive energy": 0.08}, "notes": ["In our tests on six magnetic compounds with O, S or F and no f element, VASP's RPA missed the measured formation enthalpies by 0.05 eV per atom on average (r²SCAN by 0.08), and bound NiO 0.12 too weakly.", "The RPA's orbitals, r²SCAN's and not PBEsol's, were chosen here partly because they matched measured energies and volumes slightly better, in tests that may have included this crystal."], "values": {"formation energy": -2.91, "cohesive energy": 4.21}, "minus_measured": {"formation energy": 0.04, "cohesive energy": -0.27}}]}, "without_a_value": [{"methods": ["AM05 in VASP"], "why": "It ran, and gave no value of this that we count. Its report says: Elemental F couldn't be calculated in AM05, so there is no formation energy."}, {"methods": ["r²SCAN-L in VASP"], "why": "Our set-up doesn't run it."}, {"methods": ["AFQMC on cohesion"], "why": "Our set-up doesn't run it: As it's set up here, AFQMC walks closed shells at one k-point, so it takes only an insulator without moments, and this crystal isn't one."}, {"methods": ["diffusion Monte Carlo on cohesion"], "why": "Our set-up doesn't run it: As it's set up here, diffusion Monte Carlo takes only an insulator without moments, and this crystal isn't one."}], "notes_on_the_results": {"notes_on_several_methods": [{"methods": ["BLYP", "PBE", "PBEsol", "revPBE", "RPBE", "BEEF-vdW"], "note": "Its formation energy is from α-Mn (space group I-43m, taken as ferrimagnetic, unlike the real metal) and F₂ molecules."}, {"methods": ["optB86b-vdW", "optB88-vdW", "PBE+D3", "rev-vdW-DF2", "revPBE+D3", "rVV10", "vdW-DF2", "OFR2", "revTPSS"], "note": "Its formation energy is from antiferromagnetic γ-Mn (space group I4/mmm, not its usual form) and F₂ molecules."}, {"methods": ["LAK", "MS2", "r²SCAN in VASP 6.6.1", "SCAN"], "note": "These runs have the setting PREC = Accurate, and the elements' have PREC = Normal."}, {"methods": ["LAK", "r²SCAN+D3", "r²SCAN+D4", "SCAN", "B3LYP", "HSE06", "HSEsol", "PBE0", "r²SCAN0", "r²SCANh"], "note": "Its formation energy is from antiferromagnetic δ-Mn (space group Im-3m, not its usual form) and F₂ molecules."}]}}